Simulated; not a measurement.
{"formula": "RuP4", "space_group": "P-1", "property": "cell", "units": {"volume": "Å³ per atom", "a": "Å", "b": "Å", "c": "Å", "α": "degrees", "β": "degrees", "γ": "degrees"}, "notes": ["The measured volume is a single paper's, mostly at room temperature, and other papers' can differ from it by 1 or 2%.", "A calculated cell leaves out zero-point and thermal expansion, unless its method names them.", "The starting structure is a measured one from the Crystallography Open Database, with 15 atoms in the primitive cell.", "The measured cell has been carried to the calculated one's setting, which needn't be its paper's.", "A method without structure_from relaxed the crystal itself. Its time sums all of its runs on this crystal, with any search of magnetic orders. A method with structure_from starts from that ground state, whose runs its time leaves out, and so does one with relaxed_again_from, which then relaxes the crystal by its own method. Runs on elements and free atoms, which many crystals share, are mostly left out too. Machines differ, so like runs' times can differ severalfold. K-points are counted before symmetry."], "measured": [{"quantity": "volume", "value": 15.44, "conditions": "at an unlisted temperature", "source": "Braun and Jeitschko, Zeitschrift für anorganische und allgemeine Chemie 445, 157, 1978; COD 1534314"}, {"quantity": "a", "value": 4.713, "conditions": "at an unlisted temperature", "source": "Braun and Jeitschko, Zeitschrift für anorganische und allgemeine Chemie 445, 157, 1978; COD 1534314"}, {"quantity": "b", "value": 7.145, "conditions": "at an unlisted temperature", "source": "Braun and Jeitschko, Zeitschrift für anorganische und allgemeine Chemie 445, 157, 1978; COD 1534314"}, {"quantity": "c", "value": 7.519, "conditions": "at an unlisted temperature", "source": "Braun and Jeitschko, Zeitschrift für anorganische und allgemeine Chemie 445, 157, 1978; COD 1534314"}, {"quantity": "α", "value": 111.08, "conditions": "at an unlisted temperature", "source": "Braun and Jeitschko, Zeitschrift für anorganische und allgemeine Chemie 445, 157, 1978; COD 1534314"}, {"quantity": "β", "value": 90.35, "conditions": "at an unlisted temperature", "source": "Braun and Jeitschko, Zeitschrift für anorganische und allgemeine Chemie 445, 157, 1978; COD 1534314"}, {"quantity": "γ", "value": 100.48, "conditions": "at an unlisted temperature", "source": "Braun and Jeitschko, Zeitschrift für anorganische und allgemeine Chemie 445, 157, 1978; COD 1534314"}], "calculated": {"the local density approximation": [{"method": "LDA", "program": "our DFT code", "values": {"volume": 15.08, "a": 4.674, "b": 7.092, "c": 7.468, "α": 111.21, "β": 90.35, "γ": 100.43}, "minus_measured": {"volume": -0.36, "a": -0.039, "b": -0.053, "c": -0.051, "α": 0.13, "β": 0.0, "γ": -0.05}, "volume_above_measured_percent": -2.3, "vCPU_hours": 0.17, "longest_run": "Our DFT code, LDA single point (15 atoms, 200 k-points): 13 s on 16 vCPUs (Intel Xeon)"}], "GGAs": [{"method": "AM05", "program": "VASP 6.6.1", "values": {"volume": 15.24, "a": 4.687, "b": 7.12, "c": 7.493, "α": 111.26, "β": 90.36, "γ": 100.37}, "minus_measured": {"volume": -0.2, "a": -0.026, "b": -0.025, "c": -0.026, "α": 0.18, "β": 0.01, "γ": -0.11}, "volume_above_measured_percent": -1.3}, {"method": "BLYP", "program": "our DFT code", "values": {"volume": 16.72, "a": 4.841, "b": 7.335, "c": 7.726, "α": 111.08, "β": 90.36, "γ": 100.59}, "minus_measured": {"volume": 1.28, "a": 0.128, "b": 0.19, "c": 0.207, "α": 0.0, "β": 0.01, "γ": 0.11}, "volume_above_measured_percent": 8.3, "vCPU_hours": 0.18, "longest_run": "Our DFT code, BLYP single point (15 atoms, 45 k-points, spin-polarised): 15 s on 4 vCPUs (AMD EPYC)"}, {"method": "PBE", "program": "VASP 6.6.1", "values": {"volume": 15.78, "a": 4.744, "b": 7.201, "c": 7.579, "α": 111.19, "β": 90.37, "γ": 100.43}, "minus_measured": {"volume": 0.34, "a": 0.031, "b": 0.056, "c": 0.06, "α": 0.11, "β": 0.02, "γ": -0.05}, "volume_above_measured_percent": 2.2}, {"method": "PBE", "program": "our DFT code", "values": {"volume": 15.78, "a": 4.745, "b": 7.201, "c": 7.579, "α": 111.19, "β": 90.36, "γ": 100.44}, "minus_measured": {"volume": 0.34, "a": 0.032, "b": 0.056, "c": 0.06, "α": 0.11, "β": 0.01, "γ": -0.04}, "volume_above_measured_percent": 2.2, "vCPU_hours": 0.15, "longest_run": "Our DFT code, PBE single point with band energies (15 atoms, 45 k-points, bands at 76 k-points): 15 s on 4 vCPUs (AMD EPYC)"}, {"method": "PBEsol", "program": "our DFT code", "values": {"volume": 15.32, "a": 4.696, "b": 7.129, "c": 7.507, "α": 111.22, "β": 90.35, "γ": 100.41}, "minus_measured": {"volume": -0.12, "a": -0.017, "b": -0.016, "c": -0.012, "α": 0.14, "β": 0.0, "γ": -0.07}, "volume_above_measured_percent": -0.8, "vCPU_hours": 0.16, "longest_run": "Our DFT code, PBEsol single point (15 atoms, 200 k-points): 11 s on 16 vCPUs (Intel Xeon)"}, {"method": "PBEsol", "program": "VASP 6.6.1", "values": {"volume": 15.32, "a": 4.697, "b": 7.13, "c": 7.507, "α": 111.22, "β": 90.37, "γ": 100.39}, "minus_measured": {"volume": -0.12, "a": -0.016, "b": -0.015, "c": -0.012, "α": 0.14, "β": 0.02, "γ": -0.09}, "volume_above_measured_percent": -0.8}, {"method": "revPBE", "program": "our DFT code", "values": {"volume": 15.96, "a": 4.763, "b": 7.229, "c": 7.607, "α": 111.19, "β": 90.37, "γ": 100.43}, "minus_measured": {"volume": 0.52, "a": 0.05, "b": 0.084, "c": 0.088, "α": 0.11, "β": 0.02, "γ": -0.05}, "volume_above_measured_percent": 3.4, "vCPU_hours": 0.15, "longest_run": "Our DFT code, revPBE single point with band energies (15 atoms, 45 k-points, bands at 171 k-points): 12 s on 16 vCPUs (Intel Xeon)"}, {"method": "RPBE", "program": "our DFT code", "values": {"volume": 16.03, "a": 4.77, "b": 7.241, "c": 7.618, "α": 111.19, "β": 90.37, "γ": 100.43}, "minus_measured": {"volume": 0.59, "a": 0.057, "b": 0.096, "c": 0.099, "α": 0.11, "β": 0.02, "γ": -0.05}, "volume_above_measured_percent": 3.8, "vCPU_hours": 0.15, "longest_run": "Our DFT code, RPBE single point with band energies (15 atoms, 45 k-points, bands at 69 k-points): 13 s on 4 vCPUs (AMD EPYC)"}], "GGAs with dispersion forces": [{"method": "BEEF-vdW", "program": "VASP 6.6.1", "values": {"volume": 15.87, "a": 4.755, "b": 7.211, "c": 7.593, "α": 111.11, "β": 90.36, "γ": 100.46}, "minus_measured": {"volume": 0.43, "a": 0.042, "b": 0.066, "c": 0.074, "α": 0.03, "β": 0.01, "γ": -0.02}, "volume_above_measured_percent": 2.8}, {"method": "optB86b-vdW", "program": "VASP 6.6.1", "values": {"volume": 15.66, "a": 4.736, "b": 7.176, "c": 7.56, "α": 111.1, "β": 90.39, "γ": 100.49}, "minus_measured": {"volume": 0.22, "a": 0.023, "b": 0.031, "c": 0.041, "α": 0.02, "β": 0.04, "γ": 0.01}, "volume_above_measured_percent": 1.4}, {"method": "optB88-vdW", "program": "VASP 6.6.1", "values": {"volume": 15.97, "a": 4.768, "b": 7.22, "c": 7.608, "α": 111.05, "β": 90.38, "γ": 100.54}, "minus_measured": {"volume": 0.53, "a": 0.055, "b": 0.075, "c": 0.089, "α": -0.03, "β": 0.03, "γ": 0.06}, "volume_above_measured_percent": 3.4}, {"method": "PBE+D3", "program": "our DFT code", "values": {"volume": 15.28, "a": 4.693, "b": 7.125, "c": 7.498, "α": 111.18, "β": 90.35, "γ": 100.44}, "minus_measured": {"volume": -0.16, "a": -0.02, "b": -0.02, "c": -0.021, "α": 0.1, "β": 0.0, "γ": -0.04}, "volume_above_measured_percent": -1.1, "vCPU_hours": 0.17, "longest_run": "Our DFT code, PBE+D3 single point with band energies (15 atoms, 45 k-points, bands at 84 k-points): 15 s on 4 vCPUs (AMD EPYC)"}, {"method": "rev-vdW-DF2", "program": "VASP 6.6.1", "values": {"volume": 15.69, "a": 4.738, "b": 7.179, "c": 7.564, "α": 111.1, "β": 90.38, "γ": 100.49}, "minus_measured": {"volume": 0.25, "a": 0.025, "b": 0.034, "c": 0.045, "α": 0.02, "β": 0.03, "γ": 0.01}, "volume_above_measured_percent": 1.6}, {"method": "revPBE+D3", "program": "our DFT code", "values": {"volume": 14.96, "a": 4.66, "b": 7.076, "c": 7.444, "α": 111.16, "β": 90.35, "γ": 100.47}, "minus_measured": {"volume": -0.48, "a": -0.053, "b": -0.069, "c": -0.075, "α": 0.08, "β": 0.0, "γ": -0.01}, "volume_above_measured_percent": -3.1, "vCPU_hours": 0.13, "longest_run": "Our DFT code, revPBE+D3 single point (15 atoms, 45 k-points, spin-polarised): 16 s on 4 vCPUs (AMD EPYC)"}, {"method": "rVV10", "program": "VASP 6.6.1", "values": {"volume": 16.27, "a": 4.796, "b": 7.268, "c": 7.655, "α": 111.08, "β": 90.37, "γ": 100.52}, "minus_measured": {"volume": 0.83, "a": 0.083, "b": 0.123, "c": 0.136, "α": 0.0, "β": 0.02, "γ": 0.04}, "volume_above_measured_percent": 5.4}, {"method": "vdW-DF-cx", "program": "VASP 6.6.1", "values": {"volume": 15.48, "a": 4.716, "b": 7.149, "c": 7.531, "α": 111.12, "β": 90.38, "γ": 100.47}, "minus_measured": {"volume": 0.04, "a": 0.003, "b": 0.004, "c": 0.012, "α": 0.04, "β": 0.03, "γ": -0.01}, "volume_above_measured_percent": 0.3}, {"method": "vdW-DF2", "program": "VASP 6.6.1", "values": {"volume": 17.25, "a": 4.894, "b": 7.402, "c": 7.804, "α": 110.93, "β": 90.36, "γ": 100.66}, "minus_measured": {"volume": 1.81, "a": 0.181, "b": 0.257, "c": 0.285, "α": -0.15, "β": 0.01, "γ": 0.18}, "volume_above_measured_percent": 11.7}, {"method": "vdW-DF3-opt2", "program": "VASP 6.6.1", "values": {"volume": 15.64, "a": 4.734, "b": 7.172, "c": 7.557, "α": 111.1, "β": 90.38, "γ": 100.49}, "minus_measured": {"volume": 0.2, "a": 0.021, "b": 0.027, "c": 0.038, "α": 0.02, "β": 0.03, "γ": 0.01}, "volume_above_measured_percent": 1.3}], "meta-GGAs": [{"method": "LAK", "program": "VASP 6.6.1", "values": {"volume": 16.07, "a": 4.777, "b": 7.247, "c": 7.614, "α": 111.14, "β": 90.39, "γ": 100.47}, "minus_measured": {"volume": 0.63, "a": 0.064, "b": 0.102, "c": 0.095, "α": 0.06, "β": 0.04, "γ": -0.01}, "volume_above_measured_percent": 4.1}, {"method": "MS2", "program": "VASP 6.6.1", "values": {"volume": 15.51, "a": 4.721, "b": 7.16, "c": 7.524, "α": 111.14, "β": 90.42, "γ": 100.37}, "minus_measured": {"volume": 0.07, "a": 0.008, "b": 0.015, "c": 0.005, "α": 0.06, "β": 0.07, "γ": -0.11}, "volume_above_measured_percent": 0.4}, {"method": "OFR2", "program": "VASP 6.6.1", "values": {"volume": 15.54, "a": 4.726, "b": 7.153, "c": 7.538, "α": 111.06, "β": 90.4, "γ": 100.51}, "minus_measured": {"volume": 0.1, "a": 0.013, "b": 0.008, "c": 0.019, "α": -0.02, "β": 0.05, "γ": 0.03}, "volume_above_measured_percent": 0.7}, {"method": "revTPSS", "program": "VASP 6.6.1", "values": {"volume": 15.42, "a": 4.712, "b": 7.139, "c": 7.516, "α": 111.15, "β": 90.41, "γ": 100.35}, "minus_measured": {"volume": -0.02, "a": -0.001, "b": -0.006, "c": -0.003, "α": 0.07, "β": 0.06, "γ": -0.13}, "volume_above_measured_percent": -0.1}, {"method": "r²SCAN", "program": "our DFT code", "values": {"volume": 15.61, "a": 4.732, "b": 7.17, "c": 7.548, "α": 111.1, "β": 90.37, "γ": 100.52}, "minus_measured": {"volume": 0.17, "a": 0.019, "b": 0.025, "c": 0.029, "α": 0.02, "β": 0.02, "γ": 0.04}, "volume_above_measured_percent": 1.1, "vCPU_hours": 0.2, "longest_run": "Our DFT code, r²SCAN single point (15 atoms, 45 k-points, spin-polarised): 9 s on 16 vCPUs (Intel Xeon)"}, {"method": "r²SCAN", "program": "VASP 6.6.1", "values": {"volume": 15.6, "a": 4.731, "b": 7.167, "c": 7.544, "α": 111.09, "β": 90.39, "γ": 100.51}, "minus_measured": {"volume": 0.16, "a": 0.018, "b": 0.022, "c": 0.025, "α": 0.01, "β": 0.04, "γ": 0.03}, "volume_above_measured_percent": 1.0}, {"method": "r²SCAN", "program": "ABINIT 10.8.3", "values": {"volume": 15.66, "a": 4.738, "b": 7.177, "c": 7.554, "α": 111.09, "β": 90.39, "γ": 100.52}, "minus_measured": {"volume": 0.22, "a": 0.025, "b": 0.032, "c": 0.035, "α": 0.01, "β": 0.04, "γ": 0.04}, "volume_above_measured_percent": 1.4}, {"method": "r²SCAN+D3", "program": "our DFT code", "values": {"volume": 15.39, "a": 4.709, "b": 7.136, "c": 7.511, "α": 111.1, "β": 90.37, "γ": 100.52}, "minus_measured": {"volume": -0.05, "a": -0.004, "b": -0.009, "c": -0.008, "α": 0.02, "β": 0.02, "γ": 0.04}, "volume_above_measured_percent": -0.4, "vCPU_hours": 0.27, "longest_run": "Our DFT code, r²SCAN+D3 single point with band energies (15 atoms, 45 k-points, bands at 45 k-points): 19 s on 16 vCPUs (Intel Xeon)"}, {"method": "r²SCAN+D4", "program": "our DFT code", "values": {"volume": 15.46, "a": 4.716, "b": 7.147, "c": 7.523, "α": 111.09, "β": 90.37, "γ": 100.52}, "minus_measured": {"volume": 0.02, "a": 0.003, "b": 0.002, "c": 0.004, "α": 0.01, "β": 0.02, "γ": 0.04}, "volume_above_measured_percent": 0.1, "vCPU_hours": 0.21, "longest_run": "Our DFT code, r²SCAN+D4 single point with band energies (15 atoms, 45 k-points, bands at 98 k-points): 11 s on 16 vCPUs (Intel Xeon)"}, {"method": "r²SCAN+rVV10", "program": "our DFT code", "values": {"volume": 15.51, "a": 4.722, "b": 7.154, "c": 7.532, "α": 111.09, "β": 90.37, "γ": 100.52}, "minus_measured": {"volume": 0.07, "a": 0.009, "b": 0.009, "c": 0.013, "α": 0.01, "β": 0.02, "γ": 0.04}, "volume_above_measured_percent": 0.5, "vCPU_hours": 0.25, "longest_run": "Our DFT code, r²SCAN+rVV10 single point (15 atoms, 45 k-points, spin-polarised): 13 s on 16 vCPUs (Intel Xeon)"}, {"method": "r²SCAN-L", "program": "VASP 6.6.1", "values": {"volume": 15.78, "a": 4.752, "b": 7.191, "c": 7.573, "α": 111.05, "β": 90.38, "γ": 100.52}, "minus_measured": {"volume": 0.34, "a": 0.039, "b": 0.046, "c": 0.054, "α": -0.03, "β": 0.03, "γ": 0.04}, "volume_above_measured_percent": 2.2}, {"method": "SCAN", "program": "VASP 6.6.1", "values": {"volume": 15.44, "a": 4.711, "b": 7.148, "c": 7.521, "α": 111.16, "β": 90.38, "γ": 100.46}, "minus_measured": {"volume": 0.0, "a": -0.002, "b": 0.003, "c": 0.002, "α": 0.08, "β": 0.03, "γ": -0.02}, "volume_above_measured_percent": 0.0}], "hybrid functionals": [{"method": "B3LYP", "program": "our DFT code", "values": {"volume": 16.16, "a": 4.786, "b": 7.254, "c": 7.632, "α": 111.07, "β": 90.37, "γ": 100.5}, "minus_measured": {"volume": 0.72, "a": 0.073, "b": 0.109, "c": 0.113, "α": -0.01, "β": 0.02, "γ": 0.02}, "volume_above_measured_percent": 4.7, "vCPU_hours": 1.3, "longest_run": "Our DFT code, B3LYP single point with band energies (15 atoms, 72 k-points, bands at 9 k-points): 2.6 min on 16 vCPUs (Intel Xeon)"}, {"method": "HSE06", "program": "our DFT code", "values": {"volume": 15.37, "a": 4.704, "b": 7.14, "c": 7.507, "α": 111.17, "β": 90.37, "γ": 100.42}, "minus_measured": {"volume": -0.07, "a": -0.009, "b": -0.005, "c": -0.012, "α": 0.09, "β": 0.02, "γ": -0.06}, "volume_above_measured_percent": -0.5, "vCPU_hours": 0.51, "longest_run": "Our DFT code, HSE06 single point with band energies (15 atoms, 72 k-points, bands at 9 k-points): 40 s on 16 vCPUs (Intel Xeon)"}, {"method": "HSE06", "program": "VASP 6.6.1", "values": {"volume": 15.36, "a": 4.704, "b": 7.138, "c": 7.503, "α": 111.17, "β": 90.38, "γ": 100.39}, "minus_measured": {"volume": -0.08, "a": -0.009, "b": -0.007, "c": -0.016, "α": 0.09, "β": 0.03, "γ": -0.09}, "volume_above_measured_percent": -0.5}, {"method": "HSE06+D3", "program": "our DFT code", "values": {"volume": 14.86, "a": 4.65, "b": 7.063, "c": 7.423, "α": 111.19, "β": 90.37, "γ": 100.39}, "minus_measured": {"volume": -0.58, "a": -0.063, "b": -0.082, "c": -0.096, "α": 0.11, "β": 0.02, "γ": -0.09}, "volume_above_measured_percent": -3.7, "vCPU_hours": 0.74, "longest_run": "Our DFT code, HSE06 single point with band energies (15 atoms, 72 k-points, bands at 9 k-points): 65 s on 16 vCPUs (Intel Xeon)"}, {"method": "HSEsol", "program": "our DFT code", "values": {"volume": 15.1, "a": 4.676, "b": 7.099, "c": 7.465, "α": 111.2, "β": 90.37, "γ": 100.39}, "minus_measured": {"volume": -0.34, "a": -0.037, "b": -0.046, "c": -0.054, "α": 0.12, "β": 0.02, "γ": -0.09}, "volume_above_measured_percent": -2.2, "vCPU_hours": 2.6, "longest_run": "Our DFT code, HSEsol relaxation (15 atoms, 36 k-points, 6 steps): 4.7 min on 16 vCPUs (Intel Xeon)"}, {"method": "PBE0", "program": "our DFT code", "values": {"volume": 15.37, "a": 4.704, "b": 7.139, "c": 7.507, "α": 111.17, "β": 90.37, "γ": 100.41}, "minus_measured": {"volume": -0.07, "a": -0.009, "b": -0.006, "c": -0.012, "α": 0.09, "β": 0.02, "γ": -0.07}, "volume_above_measured_percent": -0.5, "vCPU_hours": 1.0, "longest_run": "Our DFT code, PBE0 single point with band energies (15 atoms, 72 k-points, bands at 9 k-points): 2.5 min on 16 vCPUs (Intel Xeon)"}, {"method": "r²SCAN0", "program": "our DFT code", "values": {"volume": 15.31, "a": 4.7, "b": 7.126, "c": 7.495, "α": 111.12, "β": 90.38, "γ": 100.45}, "minus_measured": {"volume": -0.13, "a": -0.013, "b": -0.019, "c": -0.024, "α": 0.04, "β": 0.03, "γ": -0.03}, "volume_above_measured_percent": -0.9, "vCPU_hours": 0.93, "longest_run": "Our DFT code, r²SCAN0 relaxation (15 atoms, 36 k-points, 6 steps): 88 s on 16 vCPUs (Intel Xeon)"}, {"method": "r²SCANh", "program": "our DFT code", "values": {"volume": 15.48, "a": 4.718, "b": 7.151, "c": 7.525, "α": 111.11, "β": 90.38, "γ": 100.5}, "minus_measured": {"volume": 0.04, "a": 0.005, "b": 0.006, "c": 0.006, "α": 0.03, "β": 0.03, "γ": 0.02}, "volume_above_measured_percent": 0.2, "vCPU_hours": 0.74, "longest_run": "Our DFT code, r²SCANh single point with band energies (15 atoms, 72 k-points, bands at 9 k-points): 62 s on 16 vCPUs (Intel Xeon)"}]}}